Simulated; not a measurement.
{"formula": "Ni2TiSn", "space_group": "Fm-3m", "property": "formation and cohesive energy", "units": {"formation energy": "eV per atom", "cohesive energy": "eV per atom"}, "notes": ["A measured enthalpy of formation is usually for about 298 K, and from the elements in their standard states. It includes zero-point motion and the heat that the compound and its elements take up from 0 K, which a calculated formation energy leaves out.", "The measured volume is a single paper's, mostly at room temperature, and other papers' can differ from it by 1 or 2%.", "The starting structure is a measured one from the Crystallography Open Database, with 4 atoms in the primitive cell.", "A method without structure_from relaxed the crystal itself. Its time sums all of its runs on this crystal, with any search of magnetic orders. A method with structure_from starts from that ground state, whose runs its time leaves out, and so does one with relaxed_again_from, which then relaxes the crystal by its own method. Runs on elements and free atoms, which many crystals share, are mostly left out too. Machines differ, so like runs' times can differ severalfold. K-points are counted before symmetry."], "notes_on_several_methods": [{"methods": ["r²SCAN", "r²SCAN+D3", "r²SCAN+D4", "r²SCAN, corrected for spin–orbit coupling"], "note": "Grey tin, the reference for Sn, really lies about 0.02 eV per atom below white tin, the metal (Mehl et al., arXiv:2010.07168), and r²SCAN makes that 0.13. So a metal's formation energy can be about 0.1 eV too high for each Sn atom, as our fit to measured intermetallics also finds, with a wide scatter. That changes its energy above competing phases only as far as elemental Sn is one of those competing phases."}, {"methods": ["HSE06", "HSE06+D3", "HSEsol", "HSE06, corrected for spin–orbit coupling"], "note": "Elemental Ni's magnetic order and energy are in doubt, since its d orbitals have several states. In our tests in HSE06, a ferromagnet of lower symmetry lay 0.05 eV per atom below the cubic one that was compared."}], "measured": [{"quantity": "enthalpy of formation", "value": -0.485, "conditions": "give or take 0.021, by direct reaction calorimetry, taken here to be of the form with space group Fm-3m", "source": "Yin et al., Journal of Alloys and Compounds, 2015"}, {"quantity": "cohesive energy", "value": 4.72, "conditions": "as an enthalpy, which we made from the first enthalpy of formation above and the elements' measured enthalpies of atomisation at 298 K", "source": "for the elements, McBride et al., NASA Glenn Coefficients for Calculating Thermodynamic Properties of Individual Species, 2002; Cox et al., CODATA Key Values for Thermodynamics, 1989", "remark": "Vibrations, and the free atoms' spin–orbit coupling, usually put such a value below the cohesive energy that is calculated without them, most of all with light or with heavy elements."}], "calculated": {"learned potentials": [{"method": "MACE-MPA-0 (a learned potential that was trained on PBE), at its own relaxed structure and not DFT's", "program": "UPET 0.3.1; MACE 0.3.16; ASE 3.30", "values": {"formation energy": -0.429}, "minus_measured": {"formation energy": 0.056}, "vCPU_hours": 0.68, "longest_run": "The learned potentials MACE-MPA-0, PET-MAD, PET-OMat and PET-OMATPES, relaxation in each (56 atoms): 50 s on 4 vCPUs (AMD EPYC)", "time_is_shared_with": ["PET-OMATPES", "PET-OMat"]}, {"method": "PET-OMat (a learned potential that was trained on PBE), at its own relaxed structure and not DFT's", "program": "UPET 0.3.1; MACE 0.3.16; ASE 3.30", "values": {"formation energy": -0.445}, "minus_measured": {"formation energy": 0.04}, "vCPU_hours": 0.68, "longest_run": "The learned potentials MACE-MPA-0, PET-MAD, PET-OMat and PET-OMATPES, relaxation in each (56 atoms): 50 s on 4 vCPUs (AMD EPYC)", "time_is_shared_with": ["PET-OMATPES", "MACE-MPA-0"]}, {"method": "PET-OMATPES (a learned potential that was trained on r²SCAN), at its own relaxed structure and not DFT's", "program": "UPET 0.3.1; MACE 0.3.16; ASE 3.30", "values": {"formation energy": -0.429}, "minus_measured": {"formation energy": 0.056}, "vCPU_hours": 0.68, "longest_run": "The learned potentials MACE-MPA-0, PET-MAD, PET-OMat and PET-OMATPES, relaxation in each (56 atoms): 50 s on 4 vCPUs (AMD EPYC)", "time_is_shared_with": ["PET-OMat", "MACE-MPA-0"]}], "the local density approximation": [{"method": "LDA", "program": "our DFT code", "notes": ["Its PAW files were made for PBE, and in tests two programs' LDA formation energies typically differed by 0.01 eV per atom, and by 0.02 in oxides."], "values": {"formation energy": -0.492}, "minus_measured": {"formation energy": -0.007}, "volume_above_measured_percent": -5.4, "magnetic_order": "none", "vCPU_hours": 0.066, "longest_run": "Our DFT code, LDA single point (8 atoms, 432 k-points, spin-polarised, light settings): 10 s on 4 vCPUs (AMD EPYC)"}], "GGAs": [{"method": "AM05", "program": "VASP 6.6.1", "values": {"formation energy": -0.49}, "minus_measured": {"formation energy": -0.005}, "volume_above_measured_percent": -2.7, "magnetic_order": "none"}, {"method": "BLYP", "program": "our DFT code", "values": {"formation energy": -0.304}, "minus_measured": {"formation energy": 0.181}, "volume_above_measured_percent": 6.4, "magnetic_order": "none", "vCPU_hours": 0.059, "longest_run": "Our DFT code, BLYP single point (8 atoms, 256 k-points, spin-polarised, light settings): 9 s on 4 vCPUs (AMD EPYC)"}, {"method": "PBE", "program": "VASP 6.6.1", "values": {"formation energy": -0.431}, "minus_measured": {"formation energy": 0.054}, "volume_above_measured_percent": 1.9, "magnetic_order": "none"}, {"method": "PBE", "program": "our DFT code", "values": {"formation energy": -0.429}, "minus_measured": {"formation energy": 0.056}, "volume_above_measured_percent": 1.8, "magnetic_order": "none", "vCPU_hours": 0.058, "longest_run": "Our DFT code, PBE single point (8 atoms, 256 k-points, spin-polarised, light settings): 9 s on 4 vCPUs (Intel Xeon)"}, {"method": "PBEsol", "program": "our DFT code", "values": {"formation energy": -0.477}, "minus_measured": {"formation energy": 0.008}, "volume_above_measured_percent": -2.5, "magnetic_order": "none", "vCPU_hours": 0.058, "longest_run": "Our DFT code, PBEsol relaxation (4 atoms, 16×16×16 k-mesh, 4 steps): 8 s on 4 vCPUs (AMD EPYC)"}, {"method": "PBEsol", "program": "VASP 6.6.1", "values": {"formation energy": -0.478}, "minus_measured": {"formation energy": 0.007}, "volume_above_measured_percent": -2.4, "magnetic_order": "none"}, {"method": "revPBE", "program": "our DFT code", "values": {"formation energy": -0.409}, "minus_measured": {"formation energy": 0.076}, "volume_above_measured_percent": 3.6, "magnetic_order": "none", "vCPU_hours": 0.064, "longest_run": "Our DFT code, revPBE relaxation (4 atoms, 15×15×15 k-mesh, 4 steps): 9 s on 4 vCPUs (Intel Xeon)"}, {"method": "RPBE", "program": "our DFT code", "values": {"formation energy": -0.401}, "minus_measured": {"formation energy": 0.084}, "volume_above_measured_percent": 4.4, "magnetic_order": "none", "vCPU_hours": 0.063, "longest_run": "Our DFT code, RPBE relaxation (4 atoms, 15×15×15 k-mesh, 4 steps): 9 s on 4 vCPUs (Intel Xeon)"}], "GGAs with dispersion forces": [{"method": "BEEF-vdW", "program": "VASP 6.6.1", "values": {"formation energy": -0.42}, "minus_measured": {"formation energy": 0.065}, "volume_above_measured_percent": 2.9, "magnetic_order": "none"}, {"method": "optB86b-vdW", "program": "VASP 6.6.1", "values": {"formation energy": -0.459}, "minus_measured": {"formation energy": 0.026}, "volume_above_measured_percent": -0.7, "magnetic_order": "none"}, {"method": "optB88-vdW", "program": "VASP 6.6.1", "values": {"formation energy": -0.428}, "minus_measured": {"formation energy": 0.057}, "volume_above_measured_percent": 1.1, "magnetic_order": "none"}, {"method": "PBE+D3", "program": "our DFT code", "values": {"formation energy": -0.486}, "minus_measured": {"formation energy": -0.001}, "volume_above_measured_percent": -2.0, "magnetic_order": "none", "vCPU_hours": 0.057, "longest_run": "Our DFT code, PBE+D3 relaxation (4 atoms, 16×16×16 k-mesh, 4 steps): 10 s on 4 vCPUs (Intel Xeon)"}, {"method": "rev-vdW-DF2", "program": "VASP 6.6.1", "values": {"formation energy": -0.456}, "minus_measured": {"formation energy": 0.029}, "volume_above_measured_percent": -0.3, "magnetic_order": "none"}, {"method": "revPBE+D3", "program": "our DFT code", "values": {"formation energy": -0.512}, "minus_measured": {"formation energy": -0.027}, "volume_above_measured_percent": -3.7, "magnetic_order": "none", "vCPU_hours": 0.063, "longest_run": "Our DFT code, revPBE+D3 single point (8 atoms, 256 k-points, spin-polarised, light settings): 8 s on 4 vCPUs (Intel Xeon)"}, {"method": "rVV10", "program": "VASP 6.6.1", "values": {"formation energy": -0.387}, "minus_measured": {"formation energy": 0.098}, "volume_above_measured_percent": 3.1, "magnetic_order": "none"}, {"method": "vdW-DF-cx", "program": "VASP 6.6.1", "values": {"formation energy": -0.476}, "minus_measured": {"formation energy": 0.009}, "volume_above_measured_percent": -1.9, "magnetic_order": "none"}, {"method": "vdW-DF2", "program": "VASP 6.6.1", "values": {"formation energy": -0.273}, "minus_measured": {"formation energy": 0.212}, "volume_above_measured_percent": 9.1, "magnetic_order": "none"}, {"method": "vdW-DF3-opt2", "program": "VASP 6.6.1", "values": {"formation energy": -0.457}, "minus_measured": {"formation energy": 0.028}, "volume_above_measured_percent": -0.6, "magnetic_order": "none"}, {"method": "BEEF-vdW, with its ensemble's spread", "program": "VASP 6.6.1", "relaxed_again_from": "r²SCAN", "uncertainty_of_the_calculation": {"formation energy": 0.09}, "values": {"formation energy": -0.42}, "minus_measured": {"formation energy": 0.065}}], "meta-GGAs": [{"method": "LAK", "program": "VASP 6.6.1", "values": {"formation energy": -0.281}, "minus_measured": {"formation energy": 0.204}, "volume_above_measured_percent": 3.3, "magnetic_order": "none", "notes_on_the_results": {"notes": ["Its formation energy is from ferromagnetic fcc Ni (space group Fm-3m), ω-Ti (space group P6/mmm, ferrimagnetic in LAK, unlike the real metal; LAK puts this form 16 meV per atom lower than hcp Ti) and grey Sn (space group Fd-3m)."]}}, {"method": "MS2", "program": "VASP 6.6.1", "values": {"formation energy": -0.468}, "minus_measured": {"formation energy": 0.017}, "volume_above_measured_percent": -2.1, "magnetic_order": "none"}, {"method": "OFR2", "program": "VASP 6.6.1", "notes": ["In our tests this functional took one or more elements, which it isn't run on, to energies that seem too low by over 0.1 eV per atom. A compound could do the same."], "values": {"formation energy": -0.438}, "minus_measured": {"formation energy": 0.047}, "volume_above_measured_percent": -2.1, "magnetic_order": "none"}, {"method": "r²SCAN", "program": "our DFT code", "values": {"formation energy": -0.428, "cohesive energy": 4.74}, "minus_measured": {"formation energy": 0.057, "cohesive energy": 0.02}, "volume_above_measured_percent": -1.1, "magnetic_order": "none", "vCPU_hours": 0.081, "longest_run": "Our DFT code, r²SCAN relaxation (4 atoms, 16×16×16 k-mesh, 3 steps): 12 s on 4 vCPUs (Intel Xeon)"}, {"method": "r²SCAN", "program": "VASP 6.6.1", "values": {"formation energy": -0.423, "cohesive energy": 4.71}, "minus_measured": {"formation energy": 0.062, "cohesive energy": -0.01}, "volume_above_measured_percent": -1.1, "magnetic_order": "none"}, {"method": "r²SCAN", "program": "ABINIT 10.8.3", "values": {"formation energy": -0.428}, "minus_measured": {"formation energy": 0.057}, "volume_above_measured_percent": -0.7, "magnetic_order": "none"}, {"method": "r²SCAN+D3", "program": "our DFT code", "values": {"formation energy": -0.462}, "minus_measured": {"formation energy": 0.023}, "volume_above_measured_percent": -2.7, "magnetic_order": "none", "vCPU_hours": 0.064, "longest_run": "Our DFT code, r²SCAN+D3 relaxation (4 atoms, 16×16×16 k-mesh, 4 steps): 10 s on 4 vCPUs (AMD EPYC)"}, {"method": "r²SCAN+D4", "program": "our DFT code", "values": {"formation energy": -0.446}, "minus_measured": {"formation energy": 0.039}, "volume_above_measured_percent": -1.9, "magnetic_order": "none", "vCPU_hours": 0.073, "longest_run": "Our DFT code, r²SCAN+D4 relaxation (4 atoms, 16×16×16 k-mesh, 4 steps): 11 s on 4 vCPUs (Intel Xeon)"}, {"method": "r²SCAN+rVV10", "program": "our DFT code", "values": {"formation energy": -0.455, "cohesive energy": 5.01}, "minus_measured": {"formation energy": 0.03, "cohesive energy": 0.29}, "volume_above_measured_percent": -2.1, "magnetic_order": "none", "vCPU_hours": 0.13, "longest_run": "Our DFT code, r²SCAN+rVV10 relaxation (4 atoms, 16×16×16 k-mesh, 4 steps): 14 s on 16 vCPUs (Intel Xeon)", "notes_on_the_results": {"notes": ["Its formation energy is from ferromagnetic fcc Ni (space group Fm-3m), ω-Ti (space group P6/mmm, lower in r²SCAN+rVV10 than its usual form) and grey Sn (space group Fd-3m)."]}}, {"method": "r²SCAN+rVV10, corrected for spin–orbit coupling", "program": "our DFT code", "structure_from": "r²SCAN+rVV10", "spin_orbit_shift_from": {"formation energy": "r²SCAN+rVV10+SOC in our DFT code", "cohesive energy": "r²SCAN+rVV10+SOC in our DFT code"}, "values": {"formation energy": -0.454}, "minus_measured": {"formation energy": 0.031}, "vCPU_hours": 0.027, "longest_run": "Our DFT code, r²SCAN+rVV10+SOC single point with density of states (4 atoms, 14×14×14 k-mesh): 6 s on 16 vCPUs (AMD EPYC)", "notes_on_the_results": {"notes": ["Its formation energy is from ferromagnetic fcc Ni (space group Fm-3m), ω-Ti (space group P6/mmm, lower in r²SCAN+rVV10 than its usual form) and grey Sn (space group Fd-3m)."]}}, {"method": "r²SCAN, corrected for spin–orbit coupling", "program": "our DFT code", "structure_from": "r²SCAN", "spin_orbit_shift_from": {"formation energy": "r²SCAN+SOC in our DFT code", "cohesive energy": "r²SCAN+SOC in our DFT code"}, "values": {"formation energy": -0.427}, "minus_measured": {"formation energy": 0.058}, "vCPU_hours": 0.031, "longest_run": "Our DFT code, r²SCAN+SOC single point with density of states (4 atoms, 14×14×14 k-mesh): 7 s on 16 vCPUs (Intel Xeon)"}], "hybrid functionals": [{"method": "HSE06", "program": "our DFT code", "values": {"formation energy": -0.499}, "minus_measured": {"formation energy": -0.014}, "volume_above_measured_percent": -1.6, "magnetic_order": "none", "vCPU_hours": 1.2, "longest_run": "Our DFT code, HSE06 relaxation (4 atoms, 7×7×7 k-mesh, 4 steps): 2.2 min on 16 vCPUs (AMD EPYC)", "notes_on_the_results": {"notes": ["Its formation energy is from fcc Ni (space group Fm-3m, antiferromagnetic in the lowest state that our search found in HSE06, unlike the real metal), ω-Ti (space group P6/mmm, ferrimagnetic in the lowest state that our search found in HSE06, unlike the real metal; HSE06 puts this form 38 meV per atom lower than hcp Ti) and grey Sn (space group Fd-3m)."]}}, {"method": "HSE06+D3", "program": "our DFT code", "values": {"formation energy": -0.623}, "minus_measured": {"formation energy": -0.138}, "volume_above_measured_percent": -6.3, "magnetic_order": "none", "vCPU_hours": 1.2, "longest_run": "Our DFT code, HSE06+D3 relaxation (4 atoms, 432 k-points, 5 steps): 96 s on 16 vCPUs (Intel Xeon)", "notes_on_the_results": {"notes": ["Its formation energy is from ferromagnetic fcc Ni (space group Fm-3m), ω-Ti (space group P6/mmm, ferrimagnetic in the lowest state that our search found in HSE06+D3, unlike the real metal; HSE06+D3 puts this form 37 meV per atom lower than hcp Ti) and grey Sn (space group Fd-3m)."]}}, {"method": "HSEsol", "program": "our DFT code", "values": {"formation energy": -0.56}, "minus_measured": {"formation energy": -0.075}, "volume_above_measured_percent": -4.4, "magnetic_order": "none", "vCPU_hours": 0.98, "longest_run": "Our DFT code, HSEsol relaxation (4 atoms, 7×7×7 k-mesh, 5 steps): 79 s on 16 vCPUs (Intel Xeon)", "notes_on_the_results": {"notes": ["Its formation energy is from ferromagnetic fcc Ni (space group Fm-3m), ω-Ti (space group P6/mmm, ferrimagnetic in the lowest state that our search found in HSEsol, unlike the real metal; HSEsol puts this form 27 meV per atom lower than hcp Ti) and grey Sn (space group Fd-3m)."]}}, {"method": "HSE06, corrected for spin–orbit coupling", "program": "our DFT code", "structure_from": "HSE06", "spin_orbit_shift_from": {"formation energy": "r²SCAN+SOC in our DFT code"}, "values": {"formation energy": -0.498}, "minus_measured": {"formation energy": -0.013}, "vCPU_hours": 0.031, "longest_run": "Our DFT code, r²SCAN+SOC single point with density of states (4 atoms, 14×14×14 k-mesh): 7 s on 16 vCPUs (AMD EPYC)", "notes_on_the_results": {"notes": ["Its formation energy is from fcc Ni (space group Fm-3m, antiferromagnetic in the lowest state that our search found in HSE06, unlike the real metal), ω-Ti (space group P6/mmm, ferrimagnetic in the lowest state that our search found in HSE06, unlike the real metal; HSE06 puts this form 38 meV per atom lower than hcp Ti) and grey Sn (space group Fd-3m)."]}}], "the RPA": [{"method": "RPA", "program": "VASP 6.6.1", "structure_from": "r²SCAN", "qualified_as": {"formation energy": "from hcp Ti and white Sn"}, "uncertainty_of_the_calculation": {"formation energy": 0.04, "cohesive energy": 0.34}, "notes": ["The RPA's orbitals, r²SCAN's and not PBEsol's, were chosen here partly because they matched measured energies and volumes slightly better, in tests that may have included this crystal."], "values": {"formation energy": -0.48, "cohesive energy": 4.57}, "minus_measured": {"formation energy": 0.01, "cohesive energy": -0.15}}]}, "without_a_value": [{"methods": ["PBE+U in our DFT code"], "why": "Our set-up doesn't run it: PBE+U's Hubbard U and elements' energies were fitted to oxides, and don't hold in an alloy."}, {"methods": ["SCAN in VASP"], "why": "Our set-up doesn't run it."}, {"methods": ["revTPSS in VASP"], "why": "Our set-up doesn't run it."}, {"methods": ["r²SCAN-L in VASP"], "why": "Our set-up doesn't run it."}, {"methods": ["AFQMC on cohesion, on r²SCAN in our DFT code"], "why": "Our set-up doesn't run it: This set-up of AFQMC has no energy for a free atom of Ni."}, {"methods": ["diffusion Monte Carlo on cohesion, on r²SCAN in our DFT code"], "why": "Our set-up doesn't run it: As it's set up here, diffusion Monte Carlo takes only an insulator without moments, and this crystal isn't one."}], "notes_on_the_results": {"notes_on_several_methods": [{"methods": ["r²SCAN", "r²SCAN, corrected for spin–orbit coupling"], "note": "Its formation energy is from ferromagnetic fcc Ni (space group Fm-3m), ω-Ti (space group P6/mmm, lower in r²SCAN than its usual form) and grey Sn (space group Fd-3m)."}]}}